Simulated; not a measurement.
{"formula": "TiB2", "space_group": "P6/mmm", "property": "sound and Debye temperature", "units": {"longitudinal speed of sound": "km/s", "transverse speed of sound": "km/s", "Debye temperature": "K"}, "notes": ["The starting structure is a measured one from the Crystallography Open Database, with 3 atoms in the primitive cell.", "A method without structure_from relaxed the crystal itself. Its time sums all of its runs on this crystal, with any search of magnetic orders. A method with structure_from starts from that ground state, whose runs its time leaves out, and so does one with relaxed_again_from, which then relaxes the crystal by its own method. Runs on elements and free atoms, which many crystals share, are mostly left out too. Machines differ, so like runs' times can differ severalfold. K-points are counted before symmetry."], "notes_on_several_methods": [{"methods": ["B3LYP, from the polycrystal's moduli", "PBE0, from the polycrystal's moduli", "r²SCAN0, from the polycrystal's moduli", "r²SCANh, from the polycrystal's moduli"], "note": "With unscreened exchange a metal's shear constants may be further off."}], "caution": "Some of these results are doubtful; see the notes after them.", "measured": [{"quantity": "longitudinal speed of sound", "value": 11.4, "conditions": "give or take 0.57, at 293 K, from the elastic moduli and density, on polycrystals", "source": "assessed by Munro, Journal of Research of the National Institute of Standards and Technology, 2000"}, {"quantity": "transverse speed of sound", "value": 7.53, "conditions": "at 293 K, from the shear modulus and density, on polycrystals", "source": "assessed by Munro, Journal of Research of the National Institute of Standards and Technology, 2000"}, {"quantity": "Debye temperature", "value": 1217, "conditions": "from the elastic constants, on a single crystal", "source": "Ledbetter and Tanaka, Journal of Research of the National Institute of Standards and Technology, 2009"}], "calculated": {"hybrid functionals": [{"method": "B3LYP, from the polycrystal's moduli", "program": "dft", "structure_from": "B3LYP", "calculation": "small strains in a hybrid", "notes": ["The DFT code strained the relaxed crystal in B3LYP. Its stresses are corrected for a coarse k-mesh by runs of r²SCAN."], "values": {"Debye temperature": 1203}, "minus_measured": {"Debye temperature": -14}, "vCPU_hours": 1.8, "longest_run": "B3LYP relaxation in a fixed cell for the elastic constants (3 atoms, 10×10×10 k-mesh, 3 steps): 93 s on 16 vCPUs (AMD EPYC)", "notes_on_the_results": {"notes": ["With 1,331 k-points on the coarse mesh in place of 1,000, the bulk and shear moduli are 258 and 253 GPa, and single strains' stiffnesses move by up to 3%."]}}, {"method": "HSE06+D3, from the polycrystal's moduli", "program": "dft", "structure_from": "HSE06+D3", "calculation": "small strains in HSE06", "notes": ["The DFT code strained the relaxed crystal in HSE06+D3. Its stresses are corrected for a coarse k-mesh by runs of r²SCAN+rVV10."], "values": {"Debye temperature": 1303}, "minus_measured": {"Debye temperature": 86}, "vCPU_hours": 2.2, "longest_run": "HSE06+D3 relaxation in a fixed cell for the elastic constants (3 atoms, 1,210 k-points, 3 steps): 2.6 min on 16 vCPUs (AMD EPYC)", "notes_on_the_results": {"notes": ["With 1,584 k-points on the coarse mesh in place of 1,210, the bulk and shear moduli are 293 and 306 GPa, and single strains' stiffnesses move by up to 1%."]}}, {"method": "HSE06, from the polycrystal's moduli", "program": "dft", "structure_from": "HSE06", "calculation": "small strains in HSE06", "notes": ["The DFT code strained the relaxed crystal in HSE06. Its stresses are corrected for a coarse k-mesh by runs of r²SCAN."], "values": {"Debye temperature": 1253}, "minus_measured": {"Debye temperature": 36}, "vCPU_hours": 2.0, "longest_run": "HSE06 relaxation in a fixed cell for the elastic constants (3 atoms, 10×10×10 k-mesh, 3 steps): 91 s on 16 vCPUs (AMD EPYC)", "notes_on_the_results": {"notes": ["With 1,331 k-points on the coarse mesh in place of 1,000, the bulk and shear moduli are 274 and 280 GPa, and single strains' stiffnesses move by up to 1%."]}}, {"method": "HSEsol, from the polycrystal's moduli", "program": "dft", "structure_from": "HSEsol", "calculation": "small strains in a hybrid", "notes": ["The DFT code strained the relaxed crystal in HSEsol. Its stresses are corrected for a coarse k-mesh by runs of r²SCAN."], "values": {"Debye temperature": 1272}, "minus_measured": {"Debye temperature": 55}, "vCPU_hours": 1.8, "longest_run": "HSEsol relaxation in a fixed cell for the elastic constants (3 atoms, 10×10×10 k-mesh, 3 steps): 83 s on 16 vCPUs (AMD EPYC)", "notes_on_the_results": {"notes": ["With 1,331 k-points on the coarse mesh in place of 1,000, the bulk and shear moduli are 283 and 289 GPa, and single strains' stiffnesses move by up to 1%."]}}, {"method": "PBE0, from the polycrystal's moduli", "program": "dft", "structure_from": "PBE0", "calculation": "small strains in a hybrid", "notes": ["The DFT code strained the relaxed crystal in PBE0. Its stresses are corrected for a coarse k-mesh by runs of r²SCAN."], "values": {"Debye temperature": 1254}, "minus_measured": {"Debye temperature": 37}, "vCPU_hours": 2.0, "longest_run": "PBE0 relaxation in a fixed cell for the elastic constants (3 atoms, 10×10×10 k-mesh, 3 steps): 1.8 min on 16 vCPUs (Intel Xeon)", "notes_on_the_results": {"notes": ["With 1,331 k-points on the coarse mesh in place of 1,000, the bulk and shear moduli are 276 and 278 GPa, and single strains' stiffnesses move by up to 2%."]}}, {"method": "r²SCAN0, from the polycrystal's moduli", "program": "dft", "structure_from": "r²SCAN0", "calculation": "small strains in a hybrid", "notes": ["The DFT code strained the relaxed crystal in r²SCAN0. Its stresses are corrected for a coarse k-mesh by runs of r²SCAN."], "values": {"Debye temperature": 1264}, "minus_measured": {"Debye temperature": 47}, "vCPU_hours": 2.9, "longest_run": "r²SCAN0 relaxation in a fixed cell for the elastic constants (3 atoms, 10×10×10 k-mesh, 3 steps): 2.5 min on 16 vCPUs (Intel Xeon)", "notes_on_the_results": {"notes": ["With 1,331 k-points on the coarse mesh in place of 1,000, the bulk and shear moduli are 280 and 283 GPa, and single strains' stiffnesses move by up to 2%."]}}, {"method": "r²SCANh, from the polycrystal's moduli", "program": "dft", "structure_from": "r²SCANh", "calculation": "small strains in a hybrid", "notes": ["The DFT code strained the relaxed crystal in r²SCANh. Its stresses are corrected for a coarse k-mesh by runs of r²SCAN."], "values": {"Debye temperature": 1243}, "minus_measured": {"Debye temperature": 26}, "vCPU_hours": 3.4, "longest_run": "r²SCANh relaxation in a fixed cell for the elastic constants (3 atoms, 10×10×10 k-mesh, 3 steps): 4.0 min on 16 vCPUs (Intel Xeon)", "notes_on_the_results": {"notes": ["With 1,331 k-points on the coarse mesh in place of 1,000, the bulk and shear moduli are 269 and 274 GPa, and single strains' stiffnesses move by up to 1%."]}}]}, "notes_on_the_results": {"notes_on_several_methods": [{"methods": "all", "note": "r²SCAN has next to no gap there, so that correction is rough."}]}}